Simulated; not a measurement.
{"formula": "Bi4Ge3O12", "space_group": "I-43d", "property": "cell", "units": {"volume": "Å³ per atom", "a": "Å"}, "notes": ["The measured volume is a single paper's, mostly at room temperature, and other papers' can differ from it by 1 or 2%.", "A calculated cell leaves out zero-point and thermal expansion, unless its method names them.", "The starting structure is a measured one from the Crystallography Open Database, with 38 atoms in the primitive cell.", "A method without structure_from relaxed the crystal itself. Its time sums all of its runs on this crystal, with any search of magnetic orders. A method with structure_from starts from that ground state, whose runs its time leaves out, and so does one with relaxed_again_from, which then relaxes the crystal by its own method. Runs on elements and free atoms, which many crystals share, are mostly left out too. Machines differ, so like runs' times can differ severalfold. K-points are counted before symmetry."], "measured": [{"quantity": "volume", "value": 15.34, "conditions": "at an unlisted temperature", "source": "Kristallografiya 35, 361, 1990; COD 1536787"}, {"quantity": "a", "value": 10.524, "conditions": "at an unlisted temperature", "source": "Kristallografiya 35, 361, 1990; COD 1536787"}], "calculated": {"the local density approximation": [{"method": "LDA", "program": "our DFT code", "values": {"volume": 14.63, "a": 10.359}, "minus_measured": {"volume": -0.71, "a": -0.165}, "volume_above_measured_percent": -4.6, "vCPU_hours": 0.48, "longest_run": "Our DFT code, LDA relaxation (38 atoms, 3×3×3 k-mesh, 7 steps): 2.5 min on 4 vCPUs (Intel Xeon)"}], "GGAs": [{"method": "AM05", "program": "VASP 6.6.1", "values": {"volume": 15.53, "a": 10.568}, "minus_measured": {"volume": 0.19, "a": 0.044}, "volume_above_measured_percent": 1.3}, {"method": "BLYP", "program": "our DFT code", "values": {"volume": 16.95, "a": 10.882}, "minus_measured": {"volume": 1.61, "a": 0.358}, "volume_above_measured_percent": 10.5, "vCPU_hours": 0.67, "longest_run": "Our DFT code, BLYP relaxation (38 atoms, 3×3×3 k-mesh, 9 steps): 4.0 min on 4 vCPUs (Intel Xeon)"}, {"method": "PBE", "program": "VASP 6.6.1", "values": {"volume": 16.13, "a": 10.702}, "minus_measured": {"volume": 0.79, "a": 0.178}, "volume_above_measured_percent": 5.1}, {"method": "PBE", "program": "our DFT code", "values": {"volume": 16.15, "a": 10.706}, "minus_measured": {"volume": 0.81, "a": 0.182}, "volume_above_measured_percent": 5.3, "vCPU_hours": 0.33, "longest_run": "Our DFT code, PBE relaxation (38 atoms, 3×3×3 k-mesh, 6 steps): 78 s on 4 vCPUs (AMD EPYC)"}, {"method": "PBEsol", "program": "our DFT code", "values": {"volume": 15.24, "a": 10.501}, "minus_measured": {"volume": -0.1, "a": -0.023}, "volume_above_measured_percent": -0.7, "vCPU_hours": 0.48, "longest_run": "Our DFT code, PBEsol relaxation (38 atoms, 3×3×3 k-mesh, 7 steps): 2.6 min on 4 vCPUs (Intel Xeon)"}, {"method": "PBEsol", "program": "VASP 6.6.1", "values": {"volume": 15.22, "a": 10.498}, "minus_measured": {"volume": -0.12, "a": -0.026}, "volume_above_measured_percent": -0.7}, {"method": "revPBE", "program": "our DFT code", "values": {"volume": 16.82, "a": 10.853}, "minus_measured": {"volume": 1.48, "a": 0.329}, "volume_above_measured_percent": 9.7, "vCPU_hours": 0.71, "longest_run": "Our DFT code, revPBE relaxation (38 atoms, 3×3×3 k-mesh, 9 steps): 3.8 min on 4 vCPUs (Intel Xeon)"}, {"method": "RPBE", "program": "our DFT code", "values": {"volume": 17.08, "a": 10.908}, "minus_measured": {"volume": 1.74, "a": 0.384}, "volume_above_measured_percent": 11.3, "vCPU_hours": 0.74, "longest_run": "Our DFT code, RPBE relaxation (38 atoms, 3×3×3 k-mesh, 9 steps): 3.9 min on 4 vCPUs (Intel Xeon)"}], "GGAs with dispersion forces": [{"method": "BEEF-vdW", "program": "VASP 6.6.1", "values": {"volume": 16.4, "a": 10.763}, "minus_measured": {"volume": 1.06, "a": 0.239}, "volume_above_measured_percent": 7.0}, {"method": "optB86b-vdW", "program": "VASP 6.6.1", "values": {"volume": 15.37, "a": 10.532}, "minus_measured": {"volume": 0.03, "a": 0.008}, "volume_above_measured_percent": 0.2}, {"method": "optB88-vdW", "program": "VASP 6.6.1", "values": {"volume": 15.58, "a": 10.579}, "minus_measured": {"volume": 0.24, "a": 0.055}, "volume_above_measured_percent": 1.6}, {"method": "PBE+D3", "program": "our DFT code", "values": {"volume": 15.48, "a": 10.558}, "minus_measured": {"volume": 0.14, "a": 0.034}, "volume_above_measured_percent": 1.0, "vCPU_hours": 0.29, "longest_run": "Our DFT code, PBE+D3 relaxation (38 atoms, 3×3×3 k-mesh, 7 steps): 73 s on 4 vCPUs (AMD EPYC)"}, {"method": "rev-vdW-DF2", "program": "VASP 6.6.1", "values": {"volume": 15.48, "a": 10.557}, "minus_measured": {"volume": 0.14, "a": 0.033}, "volume_above_measured_percent": 0.9}, {"method": "revPBE+D3", "program": "our DFT code", "values": {"volume": 15.43, "a": 10.546}, "minus_measured": {"volume": 0.09, "a": 0.022}, "volume_above_measured_percent": 0.6, "vCPU_hours": 0.5, "longest_run": "Our DFT code, revPBE+D3 relaxation (38 atoms, 3×3×3 k-mesh, 7 steps): 2.7 min on 4 vCPUs (Intel Xeon)"}, {"method": "rVV10", "program": "VASP 6.6.1", "values": {"volume": 15.82, "a": 10.633}, "minus_measured": {"volume": 0.48, "a": 0.109}, "volume_above_measured_percent": 3.1}, {"method": "vdW-DF-cx", "program": "VASP 6.6.1", "values": {"volume": 15.18, "a": 10.488}, "minus_measured": {"volume": -0.16, "a": -0.036}, "volume_above_measured_percent": -1.0}, {"method": "vdW-DF2", "program": "VASP 6.6.1", "values": {"volume": 16.86, "a": 10.861}, "minus_measured": {"volume": 1.52, "a": 0.337}, "volume_above_measured_percent": 9.9}, {"method": "vdW-DF3-opt2", "program": "VASP 6.6.1", "values": {"volume": 15.38, "a": 10.535}, "minus_measured": {"volume": 0.04, "a": 0.011}, "volume_above_measured_percent": 0.3}], "meta-GGAs": [{"method": "LAK", "program": "VASP 6.6.1", "values": {"volume": 16.02, "a": 10.678}, "minus_measured": {"volume": 0.68, "a": 0.154}, "volume_above_measured_percent": 4.4}, {"method": "MS2", "program": "VASP 6.6.1", "values": {"volume": 15.27, "a": 10.51}, "minus_measured": {"volume": -0.07, "a": -0.014}, "volume_above_measured_percent": -0.4}, {"method": "revTPSS", "program": "VASP 6.6.1", "values": {"volume": 15.48, "a": 10.557}, "minus_measured": {"volume": 0.14, "a": 0.033}, "volume_above_measured_percent": 1.0}, {"method": "r²SCAN", "program": "our DFT code", "values": {"volume": 15.42, "a": 10.543}, "minus_measured": {"volume": 0.08, "a": 0.019}, "volume_above_measured_percent": 0.5, "vCPU_hours": 0.69, "longest_run": "Our DFT code, r²SCAN single point (38 atoms, 3×3×3 k-mesh, spin-polarised): 1.7 min on 4 vCPUs (Intel Xeon)"}, {"method": "r²SCAN", "program": "VASP 6.6.1", "values": {"volume": 15.46, "a": 10.551}, "minus_measured": {"volume": 0.12, "a": 0.027}, "volume_above_measured_percent": 0.8}, {"method": "r²SCAN", "program": "ABINIT 10.8.3", "values": {"volume": 15.46, "a": 10.553}, "minus_measured": {"volume": 0.12, "a": 0.029}, "volume_above_measured_percent": 0.8}, {"method": "r²SCAN+D3", "program": "our DFT code", "values": {"volume": 15.16, "a": 10.483}, "minus_measured": {"volume": -0.18, "a": -0.041}, "volume_above_measured_percent": -1.2, "vCPU_hours": 0.52, "longest_run": "Our DFT code, r²SCAN+D3 single point (38 atoms, 3×3×3 k-mesh, spin-polarised): 2.0 min on 4 vCPUs (Intel Xeon)"}, {"method": "r²SCAN+D4", "program": "our DFT code", "values": {"volume": 15.19, "a": 10.491}, "minus_measured": {"volume": -0.15, "a": -0.033}, "volume_above_measured_percent": -0.9, "vCPU_hours": 0.54, "longest_run": "Our DFT code, r²SCAN+D4 single point (38 atoms, 3×3×3 k-mesh, spin-polarised): 2.0 min on 4 vCPUs (Intel Xeon)"}, {"method": "r²SCAN+rVV10", "program": "our DFT code", "values": {"volume": 15.09, "a": 10.467}, "minus_measured": {"volume": -0.25, "a": -0.057}, "volume_above_measured_percent": -1.6, "vCPU_hours": 0.98, "longest_run": "Our DFT code, r²SCAN+rVV10 relaxation (38 atoms, 3×3×3 k-mesh, 6 steps): 1.9 min on 16 vCPUs (AMD EPYC)"}, {"method": "SCAN", "program": "VASP 6.6.1", "values": {"volume": 15.27, "a": 10.509}, "minus_measured": {"volume": -0.07, "a": -0.015}, "volume_above_measured_percent": -0.4}], "hybrid functionals": [{"method": "B3LYP", "program": "our DFT code", "values": {"volume": 16.35, "a": 10.75}, "minus_measured": {"volume": 1.01, "a": 0.226}, "volume_above_measured_percent": 6.6, "vCPU_hours": 2.0, "longest_run": "Our DFT code, B3LYP relaxation (38 atoms, 2×2×2 k-mesh, 5 steps): 3.2 min on 16 vCPUs (AMD EPYC)"}, {"method": "HSE06", "program": "our DFT code", "values": {"volume": 15.7, "a": 10.606}, "minus_measured": {"volume": 0.36, "a": 0.082}, "volume_above_measured_percent": 2.4, "vCPU_hours": 2.8, "longest_run": "Our DFT code, HSE06 relaxation (38 atoms, 2×2×2 k-mesh, 7 steps): 3.9 min on 16 vCPUs (AMD EPYC)"}, {"method": "HSE06", "program": "VASP 6.6.1", "values": {"volume": 15.69, "a": 10.604}, "minus_measured": {"volume": 0.35, "a": 0.08}, "volume_above_measured_percent": 2.3}, {"method": "HSE06+D3", "program": "our DFT code", "values": {"volume": 14.98, "a": 10.443}, "minus_measured": {"volume": -0.36, "a": -0.081}, "volume_above_measured_percent": -2.3, "vCPU_hours": 2.6, "longest_run": "Our DFT code, HSE06+D3 relaxation (38 atoms, 2×2×2 k-mesh, 6 steps): 3.9 min on 16 vCPUs (AMD EPYC)"}, {"method": "HSEsol", "program": "our DFT code", "values": {"volume": 15.07, "a": 10.462}, "minus_measured": {"volume": -0.27, "a": -0.062}, "volume_above_measured_percent": -1.7, "vCPU_hours": 2.9, "longest_run": "Our DFT code, HSEsol relaxation (38 atoms, 2×2×2 k-mesh, 7 steps): 6.9 min on 16 vCPUs (Intel Xeon)"}, {"method": "PBE0", "program": "our DFT code", "values": {"volume": 15.68, "a": 10.601}, "minus_measured": {"volume": 0.34, "a": 0.077}, "volume_above_measured_percent": 2.2, "vCPU_hours": 2.8, "longest_run": "Our DFT code, PBE0 relaxation (38 atoms, 2×2×2 k-mesh, 5 steps): 5.3 min on 16 vCPUs (Intel Xeon)"}, {"method": "r²SCAN0", "program": "our DFT code", "values": {"volume": 15.26, "a": 10.505}, "minus_measured": {"volume": -0.08, "a": -0.019}, "volume_above_measured_percent": -0.5, "vCPU_hours": 3.2, "longest_run": "Our DFT code, r²SCAN0 relaxation (38 atoms, 2×2×2 k-mesh, 7 steps): 8.1 min on 16 vCPUs (Intel Xeon)"}, {"method": "r²SCANh", "program": "our DFT code", "values": {"volume": 15.35, "a": 10.527}, "minus_measured": {"volume": 0.01, "a": 0.003}, "volume_above_measured_percent": 0.1, "vCPU_hours": 2.9, "longest_run": "Our DFT code, r²SCANh relaxation (38 atoms, 2×2×2 k-mesh, 6 steps): 7.5 min on 16 vCPUs (Intel Xeon)"}]}, "without_a_value": [{"methods": ["r²SCAN-L in VASP"], "why": "Our set-up doesn't run it."}, {"methods": ["OFR2 in VASP"], "why": "Our set-up doesn't run it."}]}